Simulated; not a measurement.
{"formula": "K2B4O7", "space_group": "P-1", "property": "cell", "units": {"volume": "Å³ per atom", "a": "Å", "b": "Å", "c": "Å", "α": "degrees", "β": "degrees", "γ": "degrees"}, "notes": ["The measured volume is a single paper's, mostly at room temperature, and other papers' can differ from it by 1 or 2%.", "A calculated cell leaves out zero-point and thermal expansion, unless its method names them.", "The starting structure is a measured one from the Crystallography Open Database, with 52 atoms in the primitive cell.", "The measured cell has been carried to the calculated one's setting, which needn't be its paper's.", "A method without structure_from relaxed the crystal itself. Its time sums all of its runs on this crystal, with any search of magnetic orders. A method with structure_from starts from that ground state, whose runs its time leaves out, and so does one with relaxed_again_from, which then relaxes the crystal by its own method. Runs on elements and free atoms, which many crystals share, are mostly left out too. Machines differ, so like runs' times can differ severalfold. K-points are counted before symmetry."], "measured": [{"quantity": "volume", "value": 11.92, "conditions": "at an unlisted temperature", "source": "Krogh-Moe, Acta Crystallographica B 28, 3089, 1972; COD 2107366"}, {"quantity": "a", "value": 6.484, "conditions": "at an unlisted temperature", "source": "Krogh-Moe, Acta Crystallographica B 28, 3089, 1972; COD 2107366"}, {"quantity": "b", "value": 9.604, "conditions": "at an unlisted temperature", "source": "Krogh-Moe, Acta Crystallographica B 28, 3089, 1972; COD 2107366"}, {"quantity": "c", "value": 10.413, "conditions": "at an unlisted temperature", "source": "Krogh-Moe, Acta Crystallographica B 28, 3089, 1972; COD 2107366"}, {"quantity": "α", "value": 89.28, "conditions": "at an unlisted temperature", "source": "Krogh-Moe, Acta Crystallographica B 28, 3089, 1972; COD 2107366"}, {"quantity": "β", "value": 77.25, "conditions": "at an unlisted temperature", "source": "Krogh-Moe, Acta Crystallographica B 28, 3089, 1972; COD 2107366"}, {"quantity": "γ", "value": 78.75, "conditions": "at an unlisted temperature", "source": "Krogh-Moe, Acta Crystallographica B 28, 3089, 1972; COD 2107366"}], "calculated": {"learned potentials": [{"method": "MACE-MPA-0 (a learned potential that was trained on PBE), at its own relaxed structure and not DFT's", "program": "UPET 0.3.1; MACE 0.3.16; ASE 3.30", "calculation": "a look by learned potentials", "values": {"volume": 12.63}, "minus_measured": {"volume": 0.71}, "vCPU_hours": 1.1, "longest_run": "The learned potentials MACE-MPA-0, PET-MAD, PET-OMat and PET-OMATPES, relaxation in each (110 atoms): 3.2 min on 4 vCPUs (Intel Xeon)", "time_is_shared_with": ["PET-MAD", "PET-OMATPES", "PET-OMat"]}, {"method": "PET-MAD (a learned potential that was trained on r²SCAN), at its own relaxed structure and not DFT's", "program": "UPET 0.3.1; MACE 0.3.16; ASE 3.30", "calculation": "a look by learned potentials", "values": {"volume": 11.91}, "minus_measured": {"volume": -0.01}, "vCPU_hours": 1.1, "longest_run": "The learned potentials MACE-MPA-0, PET-MAD, PET-OMat and PET-OMATPES, relaxation in each (110 atoms): 3.2 min on 4 vCPUs (Intel Xeon)", "time_is_shared_with": ["PET-OMATPES", "PET-OMat", "MACE-MPA-0"]}, {"method": "PET-OMat (a learned potential that was trained on PBE), at its own relaxed structure and not DFT's", "program": "UPET 0.3.1; MACE 0.3.16; ASE 3.30", "calculation": "a look by learned potentials", "values": {"volume": 12.51}, "minus_measured": {"volume": 0.59}, "vCPU_hours": 1.1, "longest_run": "The learned potentials MACE-MPA-0, PET-MAD, PET-OMat and PET-OMATPES, relaxation in each (110 atoms): 3.2 min on 4 vCPUs (Intel Xeon)", "time_is_shared_with": ["PET-MAD", "PET-OMATPES", "MACE-MPA-0"]}, {"method": "PET-OMATPES (a learned potential that was trained on r²SCAN), at its own relaxed structure and not DFT's", "program": "UPET 0.3.1; MACE 0.3.16; ASE 3.30", "calculation": "a look by learned potentials", "values": {"volume": 11.91}, "minus_measured": {"volume": -0.01}, "vCPU_hours": 1.1, "longest_run": "The learned potentials MACE-MPA-0, PET-MAD, PET-OMat and PET-OMATPES, relaxation in each (110 atoms): 3.2 min on 4 vCPUs (Intel Xeon)", "time_is_shared_with": ["PET-MAD", "PET-OMat", "MACE-MPA-0"]}], "the local density approximation": [{"method": "LDA", "program": "our DFT code", "values": {"volume": 11.31, "a": 6.391, "b": 9.399, "c": 10.241, "α": 89.6, "β": 77.37, "γ": 78.66}, "minus_measured": {"volume": -0.61, "a": -0.093, "b": -0.205, "c": -0.172, "α": 0.32, "β": 0.12, "γ": -0.09}, "volume_above_measured_percent": -5.1, "vCPU_hours": 0.59, "longest_run": "Our DFT code, LDA single point with band energies (52 atoms, 18 k-points, bands at 74 k-points): 51 s on 16 vCPUs (Intel Xeon)"}], "GGAs": [{"method": "AM05", "program": "VASP 6.6.1", "values": {"volume": 12.25, "a": 6.524, "b": 9.742, "c": 10.47, "α": 89.21, "β": 77.42, "γ": 78.93}, "minus_measured": {"volume": 0.33, "a": 0.04, "b": 0.138, "c": 0.057, "α": -0.07, "β": 0.17, "γ": 0.18}, "volume_above_measured_percent": 2.8}, {"method": "BLYP", "program": "our DFT code", "values": {"volume": 12.82, "a": 6.612, "b": 9.911, "c": 10.617, "α": 89.01, "β": 77.47, "γ": 79.13}, "minus_measured": {"volume": 0.9, "a": 0.128, "b": 0.307, "c": 0.204, "α": -0.27, "β": 0.22, "γ": 0.38}, "volume_above_measured_percent": 7.6, "vCPU_hours": 1.3, "longest_run": "Our DFT code, BLYP relaxation (52 atoms, 18 k-points, 7 steps): 1.7 min on 16 vCPUs (Intel Xeon)"}, {"method": "PBE", "program": "VASP 6.6.1", "values": {"volume": 12.48, "a": 6.561, "b": 9.808, "c": 10.531, "α": 89.21, "β": 77.4, "γ": 78.99}, "minus_measured": {"volume": 0.56, "a": 0.077, "b": 0.204, "c": 0.118, "α": -0.07, "β": 0.15, "γ": 0.24}, "volume_above_measured_percent": 4.7}, {"method": "PBE", "program": "our DFT code", "values": {"volume": 12.49, "a": 6.56, "b": 9.812, "c": 10.537, "α": 89.19, "β": 77.41, "γ": 79}, "minus_measured": {"volume": 0.57, "a": 0.076, "b": 0.208, "c": 0.124, "α": -0.09, "β": 0.16, "γ": 0.25}, "volume_above_measured_percent": 4.8, "vCPU_hours": 0.79, "longest_run": "Our DFT code, PBE single point (52 atoms, 72 k-points): 59 s on 16 vCPUs (AMD EPYC)"}, {"method": "PBEsol", "program": "our DFT code", "values": {"volume": 11.98, "a": 6.487, "b": 9.64, "c": 10.407, "α": 89.35, "β": 77.41, "γ": 78.84}, "minus_measured": {"volume": 0.06, "a": 0.003, "b": 0.036, "c": -0.006, "α": 0.07, "β": 0.16, "γ": 0.09}, "volume_above_measured_percent": 0.4, "vCPU_hours": 1.0, "longest_run": "Our DFT code, PBEsol single point with band energies (52 atoms, 18 k-points, bands at 15 k-points): 86 s on 16 vCPUs (Intel Xeon)"}, {"method": "PBEsol", "program": "VASP 6.6.1", "values": {"volume": 11.97, "a": 6.489, "b": 9.636, "c": 10.405, "α": 89.36, "β": 77.4, "γ": 78.81}, "minus_measured": {"volume": 0.05, "a": 0.005, "b": 0.032, "c": -0.008, "α": 0.08, "β": 0.15, "γ": 0.06}, "volume_above_measured_percent": 0.4}, {"method": "revPBE", "program": "our DFT code", "values": {"volume": 13.02, "a": 6.651, "b": 9.973, "c": 10.665, "α": 89.01, "β": 77.3, "γ": 78.96}, "minus_measured": {"volume": 1.1, "a": 0.167, "b": 0.369, "c": 0.252, "α": -0.27, "β": 0.05, "γ": 0.21}, "volume_above_measured_percent": 9.2, "vCPU_hours": 0.72, "longest_run": "Our DFT code, revPBE single point with band energies (52 atoms, 18 k-points, bands at 22 k-points): 45 s on 16 vCPUs (Intel Xeon)"}, {"method": "RPBE", "program": "our DFT code", "values": {"volume": 13.13, "a": 6.667, "b": 10.002, "c": 10.693, "α": 88.97, "β": 77.29, "γ": 78.97}, "minus_measured": {"volume": 1.21, "a": 0.183, "b": 0.398, "c": 0.28, "α": -0.31, "β": 0.04, "γ": 0.22}, "volume_above_measured_percent": 10.1, "vCPU_hours": 0.83, "longest_run": "Our DFT code, RPBE single point with band energies (52 atoms, 18 k-points, bands at 95 k-points): 84 s on 16 vCPUs (Intel Xeon)"}], "GGAs with dispersion forces": [{"method": "BEEF-vdW", "program": "VASP 6.6.1", "values": {"volume": 12.51, "a": 6.582, "b": 9.785, "c": 10.56, "α": 89.15, "β": 77.28, "γ": 78.93}, "minus_measured": {"volume": 0.59, "a": 0.098, "b": 0.181, "c": 0.147, "α": -0.13, "β": 0.03, "γ": 0.18}, "volume_above_measured_percent": 5.0}, {"method": "optB86b-vdW", "program": "VASP 6.6.1", "values": {"volume": 11.87, "a": 6.502, "b": 9.546, "c": 10.41, "α": 89.45, "β": 77.17, "γ": 78.69}, "minus_measured": {"volume": -0.05, "a": 0.018, "b": -0.058, "c": -0.003, "α": 0.17, "β": -0.08, "γ": -0.06}, "volume_above_measured_percent": -0.4}, {"method": "optB88-vdW", "program": "VASP 6.6.1", "values": {"volume": 11.9, "a": 6.502, "b": 9.554, "c": 10.417, "α": 89.44, "β": 77.21, "γ": 78.75}, "minus_measured": {"volume": -0.02, "a": 0.018, "b": -0.05, "c": 0.004, "α": 0.16, "β": -0.04, "γ": 0.0}, "volume_above_measured_percent": -0.2}, {"method": "PBE+D3", "program": "our DFT code", "values": {"volume": 12.05, "a": 6.501, "b": 9.65, "c": 10.445, "α": 89.43, "β": 77.25, "γ": 78.85}, "minus_measured": {"volume": 0.13, "a": 0.017, "b": 0.046, "c": 0.032, "α": 0.15, "β": 0.0, "γ": 0.1}, "volume_above_measured_percent": 1.1, "vCPU_hours": 1.4, "longest_run": "Our DFT code, PBE+D3 single point (52 atoms, 72 k-points): 1.9 min on 16 vCPUs (Intel Xeon)"}, {"method": "rev-vdW-DF2", "program": "VASP 6.6.1", "values": {"volume": 11.92, "a": 6.502, "b": 9.576, "c": 10.416, "α": 89.42, "β": 77.24, "γ": 78.74}, "minus_measured": {"volume": 0.0, "a": 0.018, "b": -0.028, "c": 0.003, "α": 0.14, "β": -0.01, "γ": -0.01}, "volume_above_measured_percent": 0.0}, {"method": "revPBE+D3", "program": "our DFT code", "values": {"volume": 12.18, "a": 6.524, "b": 9.684, "c": 10.491, "α": 89.41, "β": 77.06, "γ": 78.81}, "minus_measured": {"volume": 0.26, "a": 0.04, "b": 0.08, "c": 0.078, "α": 0.13, "β": -0.19, "γ": 0.06}, "volume_above_measured_percent": 2.2, "vCPU_hours": 0.59, "longest_run": "Our DFT code, revPBE+D3 single point (52 atoms, 72 k-points): 48 s on 16 vCPUs (Intel Xeon)"}, {"method": "rVV10", "program": "VASP 6.6.1", "values": {"volume": 12.0, "a": 6.513, "b": 9.597, "c": 10.441, "α": 89.48, "β": 77.28, "γ": 78.79}, "minus_measured": {"volume": 0.08, "a": 0.029, "b": -0.007, "c": 0.028, "α": 0.2, "β": 0.03, "γ": 0.04}, "volume_above_measured_percent": 0.6}, {"method": "vdW-DF-cx", "program": "VASP 6.6.1", "values": {"volume": 11.95, "a": 6.51, "b": 9.585, "c": 10.424, "α": 89.39, "β": 77.19, "γ": 78.68}, "minus_measured": {"volume": 0.03, "a": 0.026, "b": -0.019, "c": 0.011, "α": 0.11, "β": -0.06, "γ": -0.07}, "volume_above_measured_percent": 0.3}, {"method": "vdW-DF2", "program": "VASP 6.6.1", "values": {"volume": 12.43, "a": 6.574, "b": 9.735, "c": 10.546, "α": 89.27, "β": 77.4, "γ": 78.97}, "minus_measured": {"volume": 0.51, "a": 0.09, "b": 0.131, "c": 0.133, "α": -0.01, "β": 0.15, "γ": 0.22}, "volume_above_measured_percent": 4.2}, {"method": "vdW-DF3-opt2", "program": "VASP 6.6.1", "values": {"volume": 11.82, "a": 6.485, "b": 9.539, "c": 10.393, "α": 89.45, "β": 77.2, "γ": 78.69}, "minus_measured": {"volume": -0.1, "a": 0.001, "b": -0.065, "c": -0.02, "α": 0.17, "β": -0.05, "γ": -0.06}, "volume_above_measured_percent": -0.9}], "meta-GGAs": [{"method": "LAK", "program": "VASP 6.6.1", "values": {"volume": 11.87, "a": 6.482, "b": 9.576, "c": 10.396, "α": 89.47, "β": 77.31, "γ": 78.87}, "minus_measured": {"volume": -0.05, "a": -0.002, "b": -0.028, "c": -0.017, "α": 0.19, "β": 0.06, "γ": 0.12}, "volume_above_measured_percent": -0.4}, {"method": "MS2", "program": "VASP 6.6.1", "values": {"volume": 11.95, "a": 6.482, "b": 9.641, "c": 10.399, "α": 89.4, "β": 77.32, "γ": 78.76}, "minus_measured": {"volume": 0.03, "a": -0.002, "b": 0.037, "c": -0.014, "α": 0.12, "β": 0.07, "γ": 0.01}, "volume_above_measured_percent": 0.2}, {"method": "revTPSS", "program": "VASP 6.6.1", "values": {"volume": 12.25, "a": 6.53, "b": 9.731, "c": 10.476, "α": 89.3, "β": 77.4, "γ": 78.86}, "minus_measured": {"volume": 0.33, "a": 0.046, "b": 0.127, "c": 0.063, "α": 0.02, "β": 0.15, "γ": 0.11}, "volume_above_measured_percent": 2.8}, {"method": "r²SCAN", "program": "our DFT code", "values": {"volume": 11.94, "a": 6.5, "b": 9.599, "c": 10.398, "α": 89.38, "β": 77.34, "γ": 78.8}, "minus_measured": {"volume": 0.02, "a": 0.016, "b": -0.005, "c": -0.015, "α": 0.1, "β": 0.09, "γ": 0.05}, "volume_above_measured_percent": 0.1, "vCPU_hours": 1.6, "longest_run": "Our DFT code, r²SCAN single point with band energies (52 atoms, 18 k-points, bands at 74 k-points): 4.2 min on 16 vCPUs (Intel Xeon)"}, {"method": "r²SCAN", "program": "VASP 6.6.1", "values": {"volume": 11.91, "a": 6.495, "b": 9.594, "c": 10.392, "α": 89.38, "β": 77.34, "γ": 78.8}, "minus_measured": {"volume": -0.01, "a": 0.011, "b": -0.01, "c": -0.021, "α": 0.1, "β": 0.09, "γ": 0.05}, "volume_above_measured_percent": -0.1}, {"method": "r²SCAN", "program": "ABINIT 10.8.3", "values": {"volume": 11.97, "a": 6.505, "b": 9.609, "c": 10.41, "α": 89.38, "β": 77.35, "γ": 78.81}, "minus_measured": {"volume": 0.05, "a": 0.021, "b": 0.005, "c": -0.003, "α": 0.1, "β": 0.1, "γ": 0.06}, "volume_above_measured_percent": 0.4}, {"method": "r²SCAN+D3", "program": "our DFT code", "values": {"volume": 11.72, "a": 6.474, "b": 9.51, "c": 10.355, "α": 89.48, "β": 77.23, "γ": 78.73}, "minus_measured": {"volume": -0.2, "a": -0.01, "b": -0.094, "c": -0.058, "α": 0.2, "β": -0.02, "γ": -0.02}, "volume_above_measured_percent": -1.7, "vCPU_hours": 0.78, "longest_run": "Our DFT code, r²SCAN+D3 single point (52 atoms, 18 k-points, spin-polarised): 56 s on 16 vCPUs (Intel Xeon)"}, {"method": "r²SCAN+D4", "program": "our DFT code", "values": {"volume": 11.77, "a": 6.48, "b": 9.532, "c": 10.364, "α": 89.46, "β": 77.25, "γ": 78.76}, "minus_measured": {"volume": -0.15, "a": -0.004, "b": -0.072, "c": -0.049, "α": 0.18, "β": 0.0, "γ": 0.01}, "volume_above_measured_percent": -1.3, "vCPU_hours": 0.92, "longest_run": "Our DFT code, r²SCAN+D4 single point with band energies (52 atoms, 18 k-points, bands at 74 k-points): 1.7 min on 16 vCPUs (AMD EPYC)"}, {"method": "r²SCAN+rVV10", "program": "our DFT code", "values": {"volume": 11.67, "a": 6.471, "b": 9.486, "c": 10.346, "α": 89.53, "β": 77.18, "γ": 78.7}, "minus_measured": {"volume": -0.25, "a": -0.013, "b": -0.118, "c": -0.067, "α": 0.25, "β": -0.07, "γ": -0.05}, "volume_above_measured_percent": -2.1, "vCPU_hours": 1.4, "longest_run": "Our DFT code, r²SCAN+rVV10 single point with band energies (52 atoms, 18 k-points, bands at 74 k-points): 3.3 min on 16 vCPUs (Intel Xeon)"}, {"method": "SCAN", "program": "VASP 6.6.1", "values": {"volume": 11.79, "a": 6.478, "b": 9.548, "c": 10.369, "α": 89.36, "β": 77.29, "γ": 78.73}, "minus_measured": {"volume": -0.13, "a": -0.006, "b": -0.056, "c": -0.044, "α": 0.08, "β": 0.04, "γ": -0.02}, "volume_above_measured_percent": -1.1}], "hybrid functionals": [{"method": "B3LYP", "program": "our DFT code", "values": {"volume": 12.41, "a": 6.551, "b": 9.783, "c": 10.505, "α": 89.01, "β": 77.49, "γ": 79.1}, "minus_measured": {"volume": 0.49, "a": 0.067, "b": 0.179, "c": 0.092, "α": -0.27, "β": 0.24, "γ": 0.35}, "volume_above_measured_percent": 4.1, "vCPU_hours": 1.3, "longest_run": "Our DFT code, B3LYP relaxation (52 atoms, 6 k-points, 7 steps): 68 s on 16 vCPUs (AMD EPYC)"}, {"method": "HSE06", "program": "our DFT code", "values": {"volume": 12.14, "a": 6.509, "b": 9.702, "c": 10.44, "α": 89.14, "β": 77.38, "γ": 78.95}, "minus_measured": {"volume": 0.22, "a": 0.025, "b": 0.098, "c": 0.027, "α": -0.14, "β": 0.13, "γ": 0.2}, "volume_above_measured_percent": 1.8, "vCPU_hours": 1.3, "longest_run": "Our DFT code, HSE06 relaxation (52 atoms, 6 k-points, 6 steps): 52 s on 16 vCPUs (AMD EPYC)"}, {"method": "HSE06", "program": "VASP 6.6.1", "values": {"volume": 12.12, "a": 6.507, "b": 9.698, "c": 10.431, "α": 89.2, "β": 77.4, "γ": 78.91}, "minus_measured": {"volume": 0.2, "a": 0.023, "b": 0.094, "c": 0.018, "α": -0.08, "β": 0.15, "γ": 0.16}, "volume_above_measured_percent": 1.6}, {"method": "HSE06+D3", "program": "our DFT code", "values": {"volume": 11.66, "a": 6.442, "b": 9.522, "c": 10.338, "α": 89.42, "β": 77.23, "γ": 78.81}, "minus_measured": {"volume": -0.26, "a": -0.042, "b": -0.082, "c": -0.075, "α": 0.14, "β": -0.02, "γ": 0.06}, "volume_above_measured_percent": -2.2, "vCPU_hours": 1.6, "longest_run": "Our DFT code, HSE06+D3 relaxation (52 atoms, 6 k-points, 6 steps): 2.0 min on 16 vCPUs (Intel Xeon)"}, {"method": "HSEsol", "program": "our DFT code", "values": {"volume": 11.77, "a": 6.455, "b": 9.581, "c": 10.345, "α": 89.3, "β": 77.41, "γ": 78.83}, "minus_measured": {"volume": -0.15, "a": -0.029, "b": -0.023, "c": -0.068, "α": 0.02, "β": 0.16, "γ": 0.08}, "volume_above_measured_percent": -1.3, "vCPU_hours": 9.1, "longest_run": "Our DFT code, HSEsol relaxation (52 atoms, 6 k-points, 10 steps): 21 min on 16 vCPUs (Intel Xeon)"}, {"method": "PBE0", "program": "our DFT code", "values": {"volume": 12.13, "a": 6.508, "b": 9.697, "c": 10.436, "α": 89.15, "β": 77.39, "γ": 78.95}, "minus_measured": {"volume": 0.21, "a": 0.024, "b": 0.093, "c": 0.023, "α": -0.13, "β": 0.14, "γ": 0.2}, "volume_above_measured_percent": 1.7, "vCPU_hours": 1.8, "longest_run": "Our DFT code, PBE0 relaxation (52 atoms, 6 k-points, 6 steps): 95 s on 16 vCPUs (Intel Xeon)"}, {"method": "r²SCAN0", "program": "our DFT code", "values": {"volume": 11.78, "a": 6.471, "b": 9.558, "c": 10.35, "α": 89.31, "β": 77.36, "γ": 78.81}, "minus_measured": {"volume": -0.14, "a": -0.013, "b": -0.046, "c": -0.063, "α": 0.03, "β": 0.11, "γ": 0.06}, "volume_above_measured_percent": -1.2, "vCPU_hours": 1.5, "longest_run": "Our DFT code, r²SCAN0 relaxation (52 atoms, 6 k-points, 6 steps): 82 s on 16 vCPUs (Intel Xeon)"}, {"method": "r²SCANh", "program": "our DFT code", "values": {"volume": 11.86, "a": 6.488, "b": 9.58, "c": 10.376, "α": 89.35, "β": 77.35, "γ": 78.81}, "minus_measured": {"volume": -0.06, "a": 0.004, "b": -0.024, "c": -0.037, "α": 0.07, "β": 0.1, "γ": 0.06}, "volume_above_measured_percent": -0.5, "vCPU_hours": 1.6, "longest_run": "Our DFT code, r²SCANh relaxation (52 atoms, 6 k-points, 5 steps): 64 s on 16 vCPUs (Intel Xeon)"}]}, "without_a_value": [{"methods": ["r²SCAN-L in VASP"], "why": "Our set-up doesn't run it."}, {"methods": ["OFR2 in VASP"], "why": "Our set-up doesn't run it."}]}